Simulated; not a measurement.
{"formula": "YbAl2", "space_group": "Fd-3m", "property": "magnetic order and moments", "units": {}, "notes": ["The starting structure is a calculated one from the Materials Project, with 6 atoms in the primitive cell.", "A method without structure_from relaxed the crystal itself. Its time sums all of its runs on this crystal, with any search of magnetic orders. A method with structure_from starts from that ground state, whose runs its time leaves out, and so does one with relaxed_again_from, which then relaxes the crystal by its own method. Runs on elements and free atoms, which many crystals share, are mostly left out too. Machines differ, so like runs' times can differ severalfold. K-points are counted before symmetry."], "measured": [{"quantity": "magnetic order", "value": "none", "source": "quoted by Pupo et al., Materials, 2022"}], "calculated": {"the local density approximation": [{"method": "LDA, among collinear orders", "program": "our DFT code", "values": {"magnetic order": "none"}, "vCPU_hours": 0.27, "longest_run": "Our DFT code, LDA single point (12 atoms, 216 k-points, spin-polarised, light settings): 56 s on 4 vCPUs (Intel Xeon)"}], "GGAs": [{"method": "AM05, among collinear orders", "program": "VASP 6.6.1", "values": {"magnetic order": "none"}}, {"method": "BLYP, among collinear orders", "program": "our DFT code", "values": {"magnetic order": "none"}, "vCPU_hours": 0.22, "longest_run": "Our DFT code, BLYP single point (12 atoms, 216 k-points, spin-polarised, light settings): 68 s on 4 vCPUs (Intel Xeon)"}, {"method": "PBE, among collinear orders", "program": "VASP 6.6.1", "values": {"magnetic order": "none"}}, {"method": "PBE, among collinear orders", "program": "our DFT code", "values": {"magnetic order": "none"}, "vCPU_hours": 0.17, "longest_run": "Our DFT code, PBE single point (6 atoms, 7×7×7 k-mesh, spin-polarised, light settings): 36 s on 4 vCPUs (Intel Xeon)"}, {"method": "PBEsol, among collinear orders", "program": "our DFT code", "values": {"magnetic order": "none"}, "vCPU_hours": 0.18, "longest_run": "Our DFT code, PBEsol single point (12 atoms, 256 k-points, spin-polarised, light settings): 42 s on 4 vCPUs (Intel Xeon)"}, {"method": "PBEsol, among collinear orders", "program": "VASP 6.6.1", "values": {"magnetic order": "none"}}, {"method": "revPBE, among collinear orders", "program": "our DFT code", "values": {"magnetic order": "none"}, "vCPU_hours": 0.18, "longest_run": "Our DFT code, revPBE single point (12 atoms, 216 k-points, spin-polarised, light settings): 24 s on 4 vCPUs (AMD EPYC)"}, {"method": "RPBE, among collinear orders", "program": "our DFT code", "values": {"magnetic order": "none"}, "vCPU_hours": 0.22, "longest_run": "Our DFT code, RPBE single point (12 atoms, 216 k-points, spin-polarised, light settings): 41 s on 4 vCPUs (AMD EPYC)"}], "GGAs with dispersion forces": [{"method": "BEEF-vdW, among collinear orders", "program": "VASP 6.6.1", "values": {"magnetic order": "none"}}, {"method": "optB86b-vdW, among collinear orders", "program": "VASP 6.6.1", "values": {"magnetic order": "none"}}, {"method": "optB88-vdW, among collinear orders", "program": "VASP 6.6.1", "values": {"magnetic order": "none"}}, {"method": "PBE+D3, among collinear orders", "program": "our DFT code", "values": {"magnetic order": "none"}, "vCPU_hours": 0.21, "longest_run": "Our DFT code, PBE+D3 single point (12 atoms, 216 k-points, spin-polarised, light settings): 57 s on 4 vCPUs (Intel Xeon)"}, {"method": "rev-vdW-DF2, among collinear orders", "program": "VASP 6.6.1", "values": {"magnetic order": "none"}}, {"method": "revPBE+D3, among collinear orders", "program": "our DFT code", "values": {"magnetic order": "none"}, "vCPU_hours": 0.25, "longest_run": "Our DFT code, revPBE+D3 single point (12 atoms, 256 k-points, spin-polarised, light settings): 40 s on 4 vCPUs (Intel Xeon)"}, {"method": "rVV10, among collinear orders", "program": "VASP 6.6.1", "values": {"magnetic order": "none"}}, {"method": "vdW-DF-cx, among collinear orders", "program": "VASP 6.6.1", "values": {"magnetic order": "none"}}, {"method": "vdW-DF2, among collinear orders", "program": "VASP 6.6.1", "values": {"magnetic order": "none"}}, {"method": "vdW-DF3-opt2, among collinear orders", "program": "VASP 6.6.1", "values": {"magnetic order": "none"}}], "meta-GGAs": [{"method": "LAK, among collinear orders", "program": "VASP 6.6.1", "values": {"magnetic order": "none"}}, {"method": "MS2, among collinear orders", "program": "VASP 6.6.1", "values": {"magnetic order": "none"}}, {"method": "OFR2, among collinear orders", "program": "VASP 6.6.1", "values": {"magnetic order": "none"}}, {"method": "r²SCAN+D3, among collinear orders", "program": "our DFT code", "values": {"magnetic order": "none"}, "vCPU_hours": 0.49, "longest_run": "Our DFT code, r²SCAN+D3 relaxation (6 atoms, 7×7×7 k-mesh, 5 steps): 44 s on 4 vCPUs (Intel Xeon)"}, {"method": "r²SCAN+D4, among collinear orders", "program": "our DFT code", "values": {"magnetic order": "none"}, "vCPU_hours": 0.47, "longest_run": "Our DFT code, r²SCAN+D4 single point (6 atoms, 4×4×4 k-mesh, spin-polarised): 36 s on 4 vCPUs (Intel Xeon)"}, {"method": "r²SCAN+rVV10, among collinear orders", "program": "our DFT code", "values": {"magnetic order": "none"}, "vCPU_hours": 1.7, "longest_run": "Our DFT code, r²SCAN+rVV10 relaxation (6 atoms, 7×7×7 k-mesh, spin-polarised, 5 steps): 80 s on 16 vCPUs (Intel Xeon)"}, {"method": "r²SCAN, among collinear orders", "program": "our DFT code", "values": {"magnetic order": "none"}, "vCPU_hours": 0.33, "longest_run": "Our DFT code, r²SCAN single point (12 atoms, 216 k-points, spin-polarised, light settings): 22 s on 16 vCPUs (AMD EPYC)"}, {"method": "r²SCAN, among collinear orders", "program": "VASP 6.6.1", "values": {"magnetic order": "none"}}, {"method": "r²SCAN, among collinear orders", "program": "ABINIT 10.8.3", "values": {"magnetic order": "none"}}, {"method": "r²SCAN-L, among collinear orders", "program": "VASP 6.6.1", "values": {"magnetic order": "none"}}], "hybrid functionals": [{"method": "B3LYP, among a few collinear orders from r²SCAN's search", "program": "our DFT code", "values": {"magnetic order": "none"}, "vCPU_hours": 0.94, "longest_run": "Our DFT code, B3LYP relaxation (6 atoms, 5×5×5 k-mesh, 5 steps): 2.3 min on 16 vCPUs (Intel Xeon)"}, {"method": "HSE06+D3, among a few collinear orders from r²SCAN's search", "program": "our DFT code", "values": {"magnetic order": "none"}, "vCPU_hours": 2.0, "longest_run": "Our DFT code, r²SCAN+rVV10 relaxation (6 atoms, 7×7×7 k-mesh, spin-polarised, 5 steps): 80 s on 16 vCPUs (Intel Xeon)"}, {"method": "HSE06, among a few collinear orders from r²SCAN's search", "program": "our DFT code", "values": {"magnetic order": "none"}, "vCPU_hours": 0.72, "longest_run": "Our DFT code, HSE06 relaxation (6 atoms, 5×5×5 k-mesh, 4 steps): 81 s on 16 vCPUs (Intel Xeon)"}, {"method": "HSEsol, among a few collinear orders from r²SCAN's search", "program": "our DFT code", "values": {"magnetic order": "none"}, "vCPU_hours": 1.0, "longest_run": "Our DFT code, HSEsol relaxation (6 atoms, 5×5×5 k-mesh, 4 steps): 2.5 min on 16 vCPUs (Intel Xeon)"}, {"method": "PBE0, among a few collinear orders from r²SCAN's search", "program": "our DFT code", "values": {"magnetic order": "none"}, "vCPU_hours": 0.86, "longest_run": "Our DFT code, PBE0 relaxation (6 atoms, 5×5×5 k-mesh, 4 steps): 2.0 min on 16 vCPUs (Intel Xeon)"}, {"method": "r²SCAN0, among a few collinear orders from r²SCAN's search", "program": "our DFT code", "values": {"magnetic order": "none"}, "vCPU_hours": 0.68, "longest_run": "Our DFT code, r²SCAN0 relaxation (6 atoms, 5×5×5 k-mesh, 4 steps): 77 s on 16 vCPUs (AMD EPYC)"}, {"method": "r²SCANh, among a few collinear orders from r²SCAN's search", "program": "our DFT code", "values": {"magnetic order": "none"}, "vCPU_hours": 0.71, "longest_run": "Our DFT code, r²SCANh relaxation (6 atoms, 5×5×5 k-mesh, 4 steps): 83 s on 16 vCPUs (Intel Xeon)"}]}, "without_a_value": [{"methods": ["SCAN in VASP"], "why": "It gave no result. The structure did not settle into a minimum."}, {"methods": ["revTPSS in VASP"], "why": "It gave no result. The electrons did not reach self-consistency."}]}